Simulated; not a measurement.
{"formula": "W", "space_group": "Im-3m", "property": "sound and Debye temperature", "units": {"longitudinal speed of sound": "km/s", "transverse speed of sound": "km/s", "Debye temperature": "K"}, "notes": ["The starting structure is a measured one from the Crystallography Open Database, with 1 atom in the primitive cell.", "A method without structure_from relaxed the crystal itself. Its time sums all of its runs on this crystal, with any search of magnetic orders. A method with structure_from starts from that ground state, whose runs its time leaves out, and so does one with relaxed_again_from, which then relaxes the crystal by its own method. Runs on elements and free atoms, which many crystals share, are mostly left out too. Machines differ, so like runs' times can differ severalfold. K-points are counted before symmetry."], "notes_on_several_methods": [{"methods": ["B3LYP, from the polycrystal's moduli", "PBE0, from the polycrystal's moduli", "r²SCAN0, from the polycrystal's moduli", "r²SCANh, from the polycrystal's moduli"], "note": "With unscreened exchange a metal's shear constants may be further off."}], "caution": "Some of these results are doubtful; see the notes after them.", "measured": [{"quantity": "longitudinal speed of sound", "value": 5.22, "source": "quoted by Marsh, LASL Shock Hugoniot Data, 1980"}, {"quantity": "transverse speed of sound", "value": 2.89, "source": "quoted by Marsh, LASL Shock Hugoniot Data, 1980"}, {"quantity": "Debye temperature", "value": 383, "conditions": "from the low-temperature heat capacity", "source": "Triplett et al., Journal of Low Temperature Physics, 1973"}], "calculated": {"the local density approximation": [{"method": "LDA, from the elastic constants", "program": "our DFT code", "structure_from": "LDA", "calculation": "Christoffel's equation for sound", "values": {"longitudinal speed of sound": 5.28, "transverse speed of sound": 2.85, "Debye temperature": 380}, "minus_measured": {"longitudinal speed of sound": 0.06, "transverse speed of sound": -0.04, "Debye temperature": -3}, "vCPU_hours": 0.019, "longest_run": "Our DFT code, LDA relaxation in a fixed cell for the elastic constants (1 atom, 30×30×30 k-mesh, 1 step): 11 s on 4 vCPUs (Intel Xeon)"}], "GGAs": [{"method": "AM05, from the elastic constants", "program": "VASP 6.6.1", "structure_from": "AM05", "calculation": "Christoffel's equation for sound", "values": {"longitudinal speed of sound": 5.28, "transverse speed of sound": 2.87, "Debye temperature": 382}, "minus_measured": {"longitudinal speed of sound": 0.06, "transverse speed of sound": -0.02, "Debye temperature": -1}}, {"method": "BLYP, from the elastic constants", "program": "our DFT code", "structure_from": "BLYP", "calculation": "Christoffel's equation for sound", "values": {"longitudinal speed of sound": 4.95, "transverse speed of sound": 2.65, "Debye temperature": 345}, "minus_measured": {"longitudinal speed of sound": -0.27, "transverse speed of sound": -0.24, "Debye temperature": -38}, "vCPU_hours": 0.02, "longest_run": "Our DFT code, BLYP relaxation in a fixed cell for the elastic constants (1 atom, 29×29×29 k-mesh, 1 step): 12 s on 4 vCPUs (Intel Xeon)"}, {"method": "PBE, from the elastic constants", "program": "our DFT code", "structure_from": "PBE", "calculation": "Christoffel's equation for sound", "values": {"longitudinal speed of sound": 5.17, "transverse speed of sound": 2.82, "Debye temperature": 370}, "minus_measured": {"longitudinal speed of sound": -0.05, "transverse speed of sound": -0.07, "Debye temperature": -13}, "vCPU_hours": 0.029, "longest_run": "Our DFT code, PBE relaxation in a fixed cell for the elastic constants (1 atom, 30×30×30 k-mesh, 1 step): 13 s on 4 vCPUs (Intel Xeon)"}, {"method": "PBEsol, from the elastic constants", "program": "our DFT code", "structure_from": "PBEsol", "calculation": "Christoffel's equation for sound", "values": {"longitudinal speed of sound": 5.26, "transverse speed of sound": 2.86, "Debye temperature": 379}, "minus_measured": {"longitudinal speed of sound": 0.04, "transverse speed of sound": -0.03, "Debye temperature": -4}, "vCPU_hours": 0.019, "longest_run": "Our DFT code, PBEsol relaxation in a fixed cell for the elastic constants (1 atom, 30×30×30 k-mesh, 1 step): 11 s on 4 vCPUs (Intel Xeon)"}, {"method": "revPBE, from the elastic constants", "program": "our DFT code", "structure_from": "revPBE", "calculation": "Christoffel's equation for sound", "values": {"longitudinal speed of sound": 5.14, "transverse speed of sound": 2.81, "Debye temperature": 368}, "minus_measured": {"longitudinal speed of sound": -0.08, "transverse speed of sound": -0.08, "Debye temperature": -15}, "vCPU_hours": 0.013, "longest_run": "Our DFT code, revPBE relaxation in a fixed cell for the elastic constants (1 atom, 29×29×29 k-mesh, 1 step): 6 s on 4 vCPUs (AMD EPYC)"}, {"method": "RPBE, from the elastic constants", "program": "our DFT code", "structure_from": "RPBE", "calculation": "Christoffel's equation for sound", "values": {"longitudinal speed of sound": 5.13, "transverse speed of sound": 2.81, "Debye temperature": 367}, "minus_measured": {"longitudinal speed of sound": -0.09, "transverse speed of sound": -0.08, "Debye temperature": -16}, "vCPU_hours": 0.012, "longest_run": "Our DFT code, RPBE relaxation in a fixed cell for the elastic constants (1 atom, 29×29×29 k-mesh, 1 step): 6 s on 4 vCPUs (AMD EPYC)"}], "GGAs with dispersion forces": [{"method": "BEEF-vdW, from the elastic constants", "program": "VASP 6.6.1", "structure_from": "BEEF-vdW", "calculation": "Christoffel's equation for sound", "values": {"longitudinal speed of sound": 5.19, "transverse speed of sound": 2.85, "Debye temperature": 374}, "minus_measured": {"longitudinal speed of sound": -0.03, "transverse speed of sound": -0.04, "Debye temperature": -9}}, {"method": "optB86b-vdW, from the elastic constants", "program": "VASP 6.6.1", "structure_from": "optB86b-vdW", "calculation": "Christoffel's equation for sound", "values": {"longitudinal speed of sound": 5.21, "transverse speed of sound": 2.82, "Debye temperature": 373}, "minus_measured": {"longitudinal speed of sound": -0.01, "transverse speed of sound": -0.07, "Debye temperature": -10}}, {"method": "optB88-vdW, from the elastic constants", "program": "VASP 6.6.1", "structure_from": "optB88-vdW", "calculation": "Christoffel's equation for sound", "values": {"longitudinal speed of sound": 5.13, "transverse speed of sound": 2.76, "Debye temperature": 363}, "minus_measured": {"longitudinal speed of sound": -0.09, "transverse speed of sound": -0.13, "Debye temperature": -20}}, {"method": "PBE+D3, from the elastic constants", "program": "our DFT code", "structure_from": "PBE+D3", "calculation": "Christoffel's equation for sound", "values": {"longitudinal speed of sound": 5.26, "transverse speed of sound": 2.89, "Debye temperature": 382}, "minus_measured": {"longitudinal speed of sound": 0.04, "transverse speed of sound": 0.0, "Debye temperature": -1}, "vCPU_hours": 0.022, "longest_run": "Our DFT code, PBE+D3 relaxation in a fixed cell for the elastic constants (1 atom, 30×30×30 k-mesh, 1 step): 14 s on 4 vCPUs (Intel Xeon)"}, {"method": "rev-vdW-DF2, from the elastic constants", "program": "VASP 6.6.1", "structure_from": "rev-vdW-DF2", "calculation": "Christoffel's equation for sound", "values": {"longitudinal speed of sound": 5.21, "transverse speed of sound": 2.82, "Debye temperature": 373}, "minus_measured": {"longitudinal speed of sound": -0.01, "transverse speed of sound": -0.07, "Debye temperature": -10}}, {"method": "revPBE+D3, from the elastic constants", "program": "our DFT code", "structure_from": "revPBE+D3", "calculation": "Christoffel's equation for sound", "values": {"longitudinal speed of sound": 5.31, "transverse speed of sound": 2.93, "Debye temperature": 389}, "minus_measured": {"longitudinal speed of sound": 0.09, "transverse speed of sound": 0.04, "Debye temperature": 6}, "vCPU_hours": 0.02, "longest_run": "Our DFT code, revPBE+D3 relaxation in a fixed cell for the elastic constants (1 atom, 30×30×30 k-mesh, 1 step): 12 s on 4 vCPUs (Intel Xeon)"}, {"method": "rVV10, from the elastic constants", "program": "VASP 6.6.1", "structure_from": "rVV10", "calculation": "Christoffel's equation for sound", "values": {"longitudinal speed of sound": 5.2, "transverse speed of sound": 2.85, "Debye temperature": 372}, "minus_measured": {"longitudinal speed of sound": -0.02, "transverse speed of sound": -0.04, "Debye temperature": -11}}, {"method": "vdW-DF-cx, from the elastic constants", "program": "VASP 6.6.1", "structure_from": "vdW-DF-cx", "calculation": "Christoffel's equation for sound", "values": {"longitudinal speed of sound": 5.25, "transverse speed of sound": 2.85, "Debye temperature": 377}, "minus_measured": {"longitudinal speed of sound": 0.03, "transverse speed of sound": -0.04, "Debye temperature": -6}}, {"method": "vdW-DF2, from the elastic constants", "program": "VASP 6.6.1", "structure_from": "vdW-DF2", "calculation": "Christoffel's equation for sound", "values": {"longitudinal speed of sound": 4.98, "transverse speed of sound": 2.7, "Debye temperature": 349}, "minus_measured": {"longitudinal speed of sound": -0.24, "transverse speed of sound": -0.19, "Debye temperature": -34}}, {"method": "vdW-DF3-opt2, from the elastic constants", "program": "VASP 6.6.1", "structure_from": "vdW-DF3-opt2", "calculation": "Christoffel's equation for sound", "values": {"longitudinal speed of sound": 5.21, "transverse speed of sound": 2.83, "Debye temperature": 374}, "minus_measured": {"longitudinal speed of sound": -0.01, "transverse speed of sound": -0.06, "Debye temperature": -9}}], "meta-GGAs": [{"method": "LAK, from the elastic constants", "program": "VASP 6.6.1", "structure_from": "LAK", "calculation": "Christoffel's equation for sound", "values": {"longitudinal speed of sound": 5.29, "transverse speed of sound": 2.94, "Debye temperature": 383}, "minus_measured": {"longitudinal speed of sound": 0.07, "transverse speed of sound": 0.05, "Debye temperature": 0}}, {"method": "MS2, from the elastic constants", "program": "VASP 6.6.1", "structure_from": "MS2", "calculation": "Christoffel's equation for sound", "values": {"longitudinal speed of sound": 5.3, "transverse speed of sound": 2.88, "Debye temperature": 383}, "minus_measured": {"longitudinal speed of sound": 0.08, "transverse speed of sound": -0.01, "Debye temperature": 0}}, {"method": "OFR2, from the elastic constants", "program": "VASP 6.6.1", "structure_from": "OFR2", "calculation": "Christoffel's equation for sound", "values": {"longitudinal speed of sound": 5.25, "transverse speed of sound": 2.85, "Debye temperature": 378}, "minus_measured": {"longitudinal speed of sound": 0.03, "transverse speed of sound": -0.04, "Debye temperature": -5}}, {"method": "revTPSS, from the elastic constants", "program": "VASP 6.6.1", "structure_from": "revTPSS", "calculation": "Christoffel's equation for sound", "values": {"longitudinal speed of sound": 5.34, "transverse speed of sound": 2.92, "Debye temperature": 388}, "minus_measured": {"longitudinal speed of sound": 0.12, "transverse speed of sound": 0.03, "Debye temperature": 5}}, {"method": "r²SCAN+D3, from the elastic constants", "program": "our DFT code", "structure_from": "r²SCAN+D3", "calculation": "Christoffel's equation for sound", "values": {"longitudinal speed of sound": 5.33, "transverse speed of sound": 2.94, "Debye temperature": 389}, "minus_measured": {"longitudinal speed of sound": 0.11, "transverse speed of sound": 0.05, "Debye temperature": 6}, "vCPU_hours": 0.071, "longest_run": "Our DFT code, r²SCAN+D3 relaxation in a fixed cell for the elastic constants (1 atom, 30×30×30 k-mesh, 1 step): 10 s on 16 vCPUs (Intel Xeon)"}, {"method": "r²SCAN+D4, from the elastic constants", "program": "our DFT code", "structure_from": "r²SCAN+D4", "calculation": "Christoffel's equation for sound", "values": {"longitudinal speed of sound": 5.32, "transverse speed of sound": 2.92, "Debye temperature": 386}, "minus_measured": {"longitudinal speed of sound": 0.1, "transverse speed of sound": 0.03, "Debye temperature": 3}, "vCPU_hours": 0.081, "longest_run": "Our DFT code, r²SCAN+D4 relaxation in a fixed cell for the elastic constants (1 atom, 30×30×30 k-mesh, 1 step): 11 s on 16 vCPUs (AMD EPYC)"}, {"method": "r²SCAN+rVV10, from the elastic constants", "program": "our DFT code", "structure_from": "r²SCAN+rVV10", "calculation": "Christoffel's equation for sound", "values": {"longitudinal speed of sound": 5.33, "transverse speed of sound": 2.93, "Debye temperature": 388}, "minus_measured": {"longitudinal speed of sound": 0.11, "transverse speed of sound": 0.04, "Debye temperature": 5}, "vCPU_hours": 0.11, "longest_run": "Our DFT code, r²SCAN+rVV10 relaxation in a fixed cell for the elastic constants (1 atom, 30×30×30 k-mesh, 1 step): 17 s on 16 vCPUs (AMD EPYC)"}, {"method": "r²SCAN, from the elastic constants", "program": "our DFT code", "structure_from": "r²SCAN", "calculation": "Christoffel's equation for sound", "values": {"longitudinal speed of sound": 5.3, "transverse speed of sound": 2.91, "Debye temperature": 384}, "minus_measured": {"longitudinal speed of sound": 0.08, "transverse speed of sound": 0.02, "Debye temperature": 1}, "vCPU_hours": 0.058, "longest_run": "Our DFT code, r²SCAN relaxation in a fixed cell for the elastic constants (1 atom, 30×30×30 k-mesh, 1 step): 8 s on 16 vCPUs (AMD EPYC)"}, {"method": "r²SCAN, from the elastic constants", "program": "VASP 6.6.1", "structure_from": "r²SCAN", "calculation": "Christoffel's equation for sound", "values": {"longitudinal speed of sound": 5.31, "transverse speed of sound": 2.91, "Debye temperature": 385}, "minus_measured": {"longitudinal speed of sound": 0.09, "transverse speed of sound": 0.02, "Debye temperature": 2}}, {"method": "SCAN, from the elastic constants", "program": "VASP 6.6.1", "structure_from": "SCAN", "calculation": "Christoffel's equation for sound", "values": {"longitudinal speed of sound": 5.26, "transverse speed of sound": 2.84, "Debye temperature": 377}, "minus_measured": {"longitudinal speed of sound": 0.04, "transverse speed of sound": -0.05, "Debye temperature": -6}}], "hybrid functionals": [{"method": "B3LYP, from the polycrystal's moduli", "program": "our DFT code", "structure_from": "B3LYP", "calculation": "small strains in a hybrid", "notes": ["Our DFT code strained the relaxed crystal in B3LYP. Its stresses are corrected for a coarse k-mesh by runs of r²SCAN."], "caution": "Some of these results are doubtful; see the notes after them.", "values": {"Debye temperature": 379}, "minus_measured": {"Debye temperature": -4}, "vCPU_hours": 1.4, "longest_run": "Our DFT code, B3LYP single point for the elastic constants (1 atom, 16×16×16 k-mesh): 95 s on 16 vCPUs (AMD EPYC)", "notes_on_the_results": {"notes": ["With 4,096 k-points on the coarse mesh in place of 2,744, the bulk and shear moduli are 304 and 146 GPa, and single strains' stiffnesses move by up to 13%."]}}, {"method": "HSE06+D3, from the polycrystal's moduli", "program": "our DFT code", "structure_from": "HSE06+D3", "calculation": "small strains in HSE06", "notes": ["Our DFT code strained the relaxed crystal in HSE06+D3. Its stresses are corrected for a coarse k-mesh by runs of r²SCAN+rVV10."], "caution": "Some of these results are doubtful; see the notes after them.", "values": {"Debye temperature": 416}, "minus_measured": {"Debye temperature": 33}, "vCPU_hours": 1.7, "longest_run": "Our DFT code, HSE06+D3 single point for the elastic constants (1 atom, 17×17×17 k-mesh): 1.8 min on 16 vCPUs (AMD EPYC)", "notes_on_the_results": {"notes": ["With 4,913 k-points on the coarse mesh in place of 3,375, the bulk and shear moduli are 358 and 192 GPa, and single strains' stiffnesses move by up to 2%."]}}, {"method": "HSE06, from the polycrystal's moduli", "program": "our DFT code", "structure_from": "HSE06", "calculation": "small strains in HSE06", "notes": ["Our DFT code strained the relaxed crystal in HSE06. Its stresses are corrected for a coarse k-mesh by runs of r²SCAN."], "caution": "Some of these results are doubtful; see the notes after them.", "values": {"Debye temperature": 404}, "minus_measured": {"Debye temperature": 21}, "vCPU_hours": 0.94, "longest_run": "Our DFT code, HSE06 single point for the elastic constants (1 atom, 16×16×16 k-mesh): 56 s on 16 vCPUs (Intel Xeon)", "notes_on_the_results": {"notes": ["With 4,096 k-points on the coarse mesh in place of 2,744, the bulk and shear moduli are 334 and 173 GPa, and single strains' stiffnesses move by up to 7%."]}}, {"method": "HSEsol, from the polycrystal's moduli", "program": "our DFT code", "structure_from": "HSEsol", "calculation": "small strains in a hybrid", "notes": ["Our DFT code strained the relaxed crystal in HSEsol. Its stresses are corrected for a coarse k-mesh by runs of r²SCAN."], "caution": "Some of these results are doubtful; see the notes after them.", "values": {"Debye temperature": 409}, "minus_measured": {"Debye temperature": 26}, "vCPU_hours": 1.3, "longest_run": "Our DFT code, HSEsol single point for the elastic constants (1 atom, 16×16×16 k-mesh): 89 s on 16 vCPUs (AMD EPYC)", "notes_on_the_results": {"notes": ["With 4,096 k-points on the coarse mesh in place of 2,744, the bulk and shear moduli are 346 and 177 GPa, and single strains' stiffnesses move by up to 8%."]}}, {"method": "PBE0, from the polycrystal's moduli", "program": "our DFT code", "structure_from": "PBE0", "calculation": "small strains in a hybrid", "notes": ["Our DFT code strained the relaxed crystal in PBE0. Its stresses are corrected for a coarse k-mesh by runs of r²SCAN."], "caution": "Some of these results are doubtful; see the notes after them.", "values": {"Debye temperature": 411}, "minus_measured": {"Debye temperature": 28}, "vCPU_hours": 1.8, "longest_run": "Our DFT code, PBE0 single point for the elastic constants (1 atom, 16×16×16 k-mesh): 2.6 min on 16 vCPUs (Intel Xeon)", "notes_on_the_results": {"notes": ["With 4,096 k-points on the coarse mesh in place of 2,744, the bulk and shear moduli are 340 and 180 GPa, and single strains' stiffnesses move by up to 9%."]}}, {"method": "r²SCAN0, from the polycrystal's moduli", "program": "our DFT code", "structure_from": "r²SCAN0", "calculation": "small strains in a hybrid", "notes": ["Our DFT code strained the relaxed crystal in r²SCAN0. Its stresses are corrected for a coarse k-mesh by runs of r²SCAN."], "caution": "Some of these results are doubtful; see the notes after them.", "values": {"Debye temperature": 419}, "minus_measured": {"Debye temperature": 36}, "vCPU_hours": 1.8, "longest_run": "Our DFT code, r²SCAN0 relaxation in a fixed cell for the elastic constants (1 atom, 14×14×14 k-mesh, 1 step): 2.1 min on 16 vCPUs (AMD EPYC)", "notes_on_the_results": {"notes": ["With 4,096 k-points on the coarse mesh in place of 2,744, the bulk and shear moduli are 349 and 187 GPa, and single strains' stiffnesses move by up to 11%."]}}, {"method": "r²SCANh, from the polycrystal's moduli", "program": "our DFT code", "structure_from": "r²SCANh", "calculation": "small strains in a hybrid", "notes": ["Our DFT code strained the relaxed crystal in r²SCANh. Its stresses are corrected for a coarse k-mesh by runs of r²SCAN."], "caution": "Some of these results are doubtful; see the notes after them.", "values": {"Debye temperature": 401}, "minus_measured": {"Debye temperature": 18}, "vCPU_hours": 1.4, "longest_run": "Our DFT code, r²SCANh single point for the elastic constants (1 atom, 16×16×16 k-mesh): 81 s on 16 vCPUs (Intel Xeon)", "notes_on_the_results": {"notes": ["With 4,096 k-points on the coarse mesh in place of 2,744, the bulk and shear moduli are 330 and 169 GPa, and single strains' stiffnesses move by up to 9%."]}}]}, "without_a_value": [{"methods": ["Christoffel's equation for sound, on PBE+U in our DFT code"], "why": "Our set-up doesn't run it: It has no ground state to start from. PBE+U's Hubbard U and elements' energies were fitted to oxides, and don't hold in an alloy."}], "notes_on_the_results": {"notes_on_several_methods": [{"methods": ["B3LYP, from the polycrystal's moduli", "HSE06+D3, from the polycrystal's moduli", "HSE06, from the polycrystal's moduli", "HSEsol, from the polycrystal's moduli", "PBE0, from the polycrystal's moduli", "r²SCAN0, from the polycrystal's moduli", "r²SCANh, from the polycrystal's moduli"], "note": "r²SCAN has next to no gap there, so that correction is rough."}]}}